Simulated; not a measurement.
{"formula": "GdB6", "space_group": "Pm-3m", "property": "magnetic order and moments", "units": {"spin moment of Gd": "μB"}, "notes": ["A real order can be non-collinear, or repeat over a longer distance than any of the few arrangements that are calculated.", "An ordered moment that is measured by neutrons includes the orbital part, and in an antiferromagnet is lowered by zero-point fluctuations of the spins, while a calculated one is the spin within a sphere.", "An atom's calculated moment is the spin within a sphere whose radius is about 0.4 of its shortest bond. That isn't what is measured: in an ionic crystal it leaves out part of the ion's spin, a tenth in one test. So no difference from a measured moment is worked out.", "A calculated order is given here only by its sort, so an antiferromagnetic one may have another pattern than the measured one.", "The measured volume is a single paper's, mostly at room temperature, and other papers' can differ from it by 1 or 2%.", "A ground state's magnetic order is among collinear orders.", "A ground state's spin moment of Gd is of the spin within an atomic sphere.", "A hybrid's magnetic order is among a few collinear orders from r²SCAN's search.", "The starting structure is a measured one from the Crystallography Open Database, with 7 atoms in the primitive cell.", "Each ground state has the lowest of a few collinear magnetic orders, which needn't be the real crystal's.", "A method without structure_from relaxed the crystal itself. Its time sums all of its runs on this crystal, with any search of magnetic orders. A method with structure_from starts from that ground state, whose runs its time leaves out, and so does one with relaxed_again_from, which then relaxes the crystal by its own method. Runs on elements and free atoms, which many crystals share, are mostly left out too. Machines differ, so like runs' times can differ severalfold. K-points are counted before symmetry."], "measured": [{"quantity": "magnetic order", "value": "antiferromagnetic", "conditions": "at low temperature", "source": "quoted by Ramazashvili, arXiv:0809.1893, 2008"}, {"quantity": "ordered moment of Gd", "value": 6.9, "conditions": "by neutron diffraction", "source": "quoted by Xu et al., Physical Review B, 2019"}], "calculated": {"the local density approximation": [{"method": "LDA", "program": "our DFT code", "values": {"magnetic order": "antiferromagnetic", "spin moment of Gd": 6.75}, "volume_above_measured_percent": -4.3, "vCPU_hours": 0.17, "longest_run": "Our DFT code, LDA single point (14 atoms, 686 k-points, spin-polarised): 47 s on 4 vCPUs (Intel Xeon)"}], "GGAs": [{"method": "AM05", "program": "VASP 6.6.1", "qualified_as": {"magnetic order": "undecided"}, "values": {"magnetic order": "antiferromagnetic", "spin moment of Gd": 6.77}, "volume_above_measured_percent": -1.8}, {"method": "BLYP", "program": "our DFT code", "values": {"magnetic order": "antiferromagnetic", "spin moment of Gd": 6.73}, "volume_above_measured_percent": 2.2, "vCPU_hours": 0.18, "longest_run": "Our DFT code, BLYP single point (14 atoms, 686 k-points, spin-polarised): 42 s on 4 vCPUs (Intel Xeon)"}, {"method": "PBE", "program": "VASP 6.6.1", "qualified_as": {"magnetic order": "undecided"}, "values": {"magnetic order": "antiferromagnetic", "spin moment of Gd": 6.77}, "volume_above_measured_percent": 0.1}, {"method": "PBE", "program": "our DFT code", "values": {"magnetic order": "antiferromagnetic", "spin moment of Gd": 6.78}, "volume_above_measured_percent": 0.1, "vCPU_hours": 0.11, "longest_run": "Our DFT code, PBE single point (14 atoms, 686 k-points, spin-polarised): 12 s on 4 vCPUs (Intel Xeon)"}, {"method": "PBEsol", "program": "our DFT code", "values": {"magnetic order": "antiferromagnetic", "spin moment of Gd": 6.78}, "volume_above_measured_percent": -1.8, "vCPU_hours": 0.15, "longest_run": "Our DFT code, PBEsol single point with band energies (14 atoms, 686 k-points, bands at 163 k-points, spin-polarised): 18 s on 16 vCPUs (AMD EPYC)"}, {"method": "PBEsol", "program": "VASP 6.6.1", "qualified_as": {"magnetic order": "undecided"}, "values": {"magnetic order": "antiferromagnetic", "spin moment of Gd": 6.78}, "volume_above_measured_percent": -1.8}, {"method": "revPBE", "program": "our DFT code", "values": {"magnetic order": "antiferromagnetic", "spin moment of Gd": 6.78}, "volume_above_measured_percent": 1.7, "vCPU_hours": 0.22, "longest_run": "Our DFT code, revPBE single point (14 atoms, 686 k-points, spin-polarised): 48 s on 4 vCPUs (Intel Xeon)"}, {"method": "RPBE", "program": "our DFT code", "values": {"magnetic order": "antiferromagnetic", "spin moment of Gd": 6.78}, "volume_above_measured_percent": 2.2, "vCPU_hours": 0.25, "longest_run": "Our DFT code, RPBE single point (14 atoms, 686 k-points, spin-polarised): 57 s on 4 vCPUs (Intel Xeon)"}], "GGAs with dispersion forces": [{"method": "BEEF-vdW", "program": "VASP 6.6.1", "qualified_as": {"magnetic order": "undecided"}, "values": {"magnetic order": "antiferromagnetic", "spin moment of Gd": 6.76}, "volume_above_measured_percent": 0.3}, {"method": "optB86b-vdW", "program": "VASP 6.6.1", "qualified_as": {"magnetic order": "undecided"}, "values": {"magnetic order": "antiferromagnetic", "spin moment of Gd": 6.77}, "volume_above_measured_percent": -0.4}, {"method": "optB88-vdW", "program": "VASP 6.6.1", "qualified_as": {"magnetic order": "undecided"}, "values": {"magnetic order": "antiferromagnetic", "spin moment of Gd": 6.75}, "volume_above_measured_percent": -0.1}, {"method": "PBE+D3", "program": "our DFT code", "values": {"magnetic order": "antiferromagnetic", "spin moment of Gd": 6.78}, "volume_above_measured_percent": -2.4, "vCPU_hours": 0.23, "longest_run": "Our DFT code, PBE+D3 single point (14 atoms, 686 k-points, spin-polarised): 69 s on 4 vCPUs (AMD EPYC)"}, {"method": "rev-vdW-DF2", "program": "VASP 6.6.1", "qualified_as": {"magnetic order": "undecided"}, "values": {"magnetic order": "antiferromagnetic", "spin moment of Gd": 6.77}, "volume_above_measured_percent": -0.6}, {"method": "revPBE+D3", "program": "our DFT code", "values": {"magnetic order": "antiferromagnetic", "spin moment of Gd": 6.78}, "volume_above_measured_percent": -3.0, "vCPU_hours": 0.16, "longest_run": "Our DFT code, revPBE+D3 single point (14 atoms, 686 k-points, spin-polarised): 38 s on 4 vCPUs (Intel Xeon)"}, {"method": "rVV10", "program": "VASP 6.6.1", "qualified_as": {"magnetic order": "undecided"}, "values": {"magnetic order": "antiferromagnetic", "spin moment of Gd": 6.76}, "volume_above_measured_percent": 0.3}, {"method": "vdW-DF-cx", "program": "VASP 6.6.1", "qualified_as": {"magnetic order": "undecided"}, "values": {"magnetic order": "antiferromagnetic", "spin moment of Gd": 6.78}, "volume_above_measured_percent": -0.5}, {"method": "vdW-DF2", "program": "VASP 6.6.1", "qualified_as": {"magnetic order": "undecided"}, "values": {"magnetic order": "antiferromagnetic", "spin moment of Gd": 6.72}, "volume_above_measured_percent": 2.5}, {"method": "vdW-DF3-opt2", "program": "VASP 6.6.1", "qualified_as": {"magnetic order": "undecided"}, "values": {"magnetic order": "antiferromagnetic", "spin moment of Gd": 6.77}, "volume_above_measured_percent": -1.0}], "meta-GGAs": [{"method": "LAK", "program": "VASP 6.6.1", "values": {"magnetic order": "antiferromagnetic", "spin moment of Gd": 7.0}, "volume_above_measured_percent": 0.0}, {"method": "r²SCAN", "program": "our DFT code", "values": {"magnetic order": "antiferromagnetic", "spin moment of Gd": 6.97}, "volume_above_measured_percent": -0.9, "vCPU_hours": 0.17, "longest_run": "Our DFT code, r²SCAN single point with band energies (14 atoms, 686 k-points, bands at 163 k-points, spin-polarised): 14 s on 16 vCPUs (Intel Xeon)"}, {"method": "r²SCAN", "program": "VASP 6.6.1", "values": {"magnetic order": "antiferromagnetic", "spin moment of Gd": 6.95}, "volume_above_measured_percent": -0.8}, {"method": "r²SCAN", "program": "ABINIT 10.8.3", "values": {"magnetic order": "antiferromagnetic", "spin moment of Gd": 6.97}, "volume_above_measured_percent": -0.6}, {"method": "r²SCAN+D3", "program": "our DFT code", "values": {"magnetic order": "antiferromagnetic", "spin moment of Gd": 6.97}, "volume_above_measured_percent": -2.0, "vCPU_hours": 0.37, "longest_run": "Our DFT code, r²SCAN+D3 relaxation (7 atoms, 9×9×9 k-mesh, spin-polarised, 4 steps): 42 s on 4 vCPUs (Intel Xeon)"}, {"method": "r²SCAN+D4", "program": "our DFT code", "values": {"magnetic order": "antiferromagnetic", "spin moment of Gd": 6.97}, "volume_above_measured_percent": -1.8, "vCPU_hours": 0.29, "longest_run": "Our DFT code, r²SCAN+D4 single point with band energies (14 atoms, 686 k-points, bands at 163 k-points, spin-polarised): 27 s on 16 vCPUs (AMD EPYC)"}, {"method": "r²SCAN+rVV10", "program": "our DFT code", "values": {"magnetic order": "antiferromagnetic", "spin moment of Gd": 6.97}, "volume_above_measured_percent": -1.3, "vCPU_hours": 0.19, "longest_run": "Our DFT code, r²SCAN+rVV10 relaxation (7 atoms, 9×9×9 k-mesh, spin-polarised, 6 steps): 14 s on 16 vCPUs (Intel Xeon)"}], "hybrid functionals": [{"method": "B3LYP", "program": "our DFT code", "qualified_as": {"magnetic order": "undecided"}, "values": {"magnetic order": "antiferromagnetic", "spin moment of Gd": 7.05}, "volume_above_measured_percent": -0.1, "vCPU_hours": 2.9, "longest_run": "Our DFT code, B3LYP relaxation (14 atoms, 128 k-points, spin-polarised, 4 steps): 3.6 min on 16 vCPUs (AMD EPYC)"}, {"method": "HSE06", "program": "our DFT code", "qualified_as": {"magnetic order": "undecided"}, "values": {"magnetic order": "antiferromagnetic", "spin moment of Gd": 7.06}, "volume_above_measured_percent": -1.3, "vCPU_hours": 2.6, "longest_run": "Our DFT code, HSE06 relaxation (14 atoms, 128 k-points, spin-polarised, 4 steps): 3.1 min on 16 vCPUs (AMD EPYC)"}, {"method": "HSE06+D3", "program": "our DFT code", "qualified_as": {"magnetic order": "undecided"}, "values": {"magnetic order": "antiferromagnetic", "spin moment of Gd": 7.05}, "volume_above_measured_percent": -4.1, "vCPU_hours": 3.0, "longest_run": "Our DFT code, HSE06+D3 relaxation (14 atoms, 128 k-points, spin-polarised, 5 steps): 4.5 min on 16 vCPUs (AMD EPYC)"}, {"method": "HSEsol", "program": "our DFT code", "qualified_as": {"magnetic order": "undecided"}, "values": {"magnetic order": "antiferromagnetic", "spin moment of Gd": 7.05}, "volume_above_measured_percent": -2.6, "vCPU_hours": 3.2, "longest_run": "Our DFT code, HSEsol relaxation (14 atoms, 128 k-points, spin-polarised, 5 steps): 3.6 min on 16 vCPUs (AMD EPYC)"}, {"method": "PBE0", "program": "our DFT code", "qualified_as": {"magnetic order": "undecided"}, "values": {"magnetic order": "antiferromagnetic", "spin moment of Gd": 7.07}, "volume_above_measured_percent": -1.5, "vCPU_hours": 3.5, "longest_run": "Our DFT code, PBE0 relaxation (14 atoms, 128 k-points, spin-polarised, 5 steps): 6.2 min on 16 vCPUs (AMD EPYC)"}, {"method": "r²SCAN0", "program": "our DFT code", "qualified_as": {"magnetic order": "undecided"}, "values": {"magnetic order": "antiferromagnetic", "spin moment of Gd": 7.1}, "volume_above_measured_percent": -1.6, "vCPU_hours": 5.1, "longest_run": "Our DFT code, r²SCAN0 relaxation (14 atoms, 128 k-points, spin-polarised, 5 steps): 11 min on 16 vCPUs (AMD EPYC)"}, {"method": "r²SCANh", "program": "our DFT code", "qualified_as": {"magnetic order": "undecided"}, "values": {"magnetic order": "antiferromagnetic", "spin moment of Gd": 7.06}, "volume_above_measured_percent": -1.2, "vCPU_hours": 2.9, "longest_run": "Our DFT code, r²SCANh relaxation (14 atoms, 128 k-points, spin-polarised, 4 steps): 3.7 min on 16 vCPUs (AMD EPYC)"}]}, "without_a_value": [{"methods": ["SCAN in VASP"], "why": "Our set-up doesn't run it."}, {"methods": ["revTPSS in VASP"], "why": "Our set-up doesn't run it."}, {"methods": ["MS2 in VASP"], "why": "Our set-up doesn't run it."}, {"methods": ["r²SCAN-L in VASP"], "why": "Our set-up doesn't run it."}, {"methods": ["OFR2 in VASP"], "why": "Our set-up doesn't run it."}, {"methods": ["linear response for U and V", "linear response for U and V in r²SCAN"], "why": "Our set-up doesn't run it: Linear response is set up here to give a U to the d shells of Sc to Cu, Y to Ag and Hf to Au, and this crystal has none of those."}]}